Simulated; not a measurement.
{"formula": "EuPO4", "space_group": "P2_1/c", "property": "cell", "units": {"volume": "Å³ per atom", "a": "Å", "b": "Å", "c": "Å", "β": "degrees"}, "notes": ["The measured volume is a single paper's, mostly at room temperature, and other papers' can differ from it by 1 or 2%.", "A calculated cell leaves out zero-point and thermal expansion, unless its method names them.", "The starting structure is a measured one from the Crystallography Open Database, with 24 atoms in the primitive cell.", "Each ground state has the lowest of a few collinear magnetic orders, which needn't be the real crystal's.", "The measured cell has been carried to the calculated one's setting, which needn't be its paper's.", "A method without structure_from relaxed the crystal itself. Its time sums all of its runs on this crystal, with any search of magnetic orders. A method with structure_from starts from that ground state, whose runs its time leaves out, and so does one with relaxed_again_from, which then relaxes the crystal by its own method. Runs on elements and free atoms, which many crystals share, are mostly left out too. Machines differ, so like runs' times can differ severalfold. K-points are counted before symmetry."], "notes_on_several_methods": [{"methods": ["LDA", "AM05", "BLYP", "PBE", "PBEsol", "revPBE", "RPBE", "BEEF-vdW", "optB86b-vdW", "optB88-vdW", "PBE+D3", "rev-vdW-DF2", "revPBE+D3", "rVV10", "vdW-DF-cx", "vdW-DF2", "vdW-DF3-opt2"], "note": "The ground state's runs didn't search the filling of the open d or f shell, so a state of lower energy, perhaps with a gap, may have been missed."}, {"methods": ["r²SCAN", "r²SCAN+D3", "r²SCAN+D4", "r²SCAN+rVV10"], "note": "r²SCAN puts Eu's filled 4f levels too high, which narrows the gap of a compound of divalent Eu or closes it, and its volume can be 5% too small. It also binds trivalent Eu too weakly, by about 0.6 eV for each Eu atom beyond its usual error, in our test against measurement."}], "measured": [{"quantity": "volume", "value": 11.73, "conditions": "at an unlisted temperature", "source": "Ni et al., American Mineralogist 80, 21, 1995; COD 9001652"}, {"quantity": "a", "value": 6.349, "conditions": "at an unlisted temperature", "source": "Ni et al., American Mineralogist 80, 21, 1995; COD 9001652"}, {"quantity": "b", "value": 6.862, "conditions": "at an unlisted temperature", "source": "Ni et al., American Mineralogist 80, 21, 1995; COD 9001652"}, {"quantity": "c", "value": 8.017, "conditions": "at an unlisted temperature", "source": "Ni et al., American Mineralogist 80, 21, 1995; COD 9001652"}, {"quantity": "β", "value": 126.26, "conditions": "at an unlisted temperature", "source": "Ni et al., American Mineralogist 80, 21, 1995; COD 9001652"}], "calculated": {"the local density approximation": [{"method": "LDA", "program": "our DFT code", "values": {"volume": 11.38, "a": 6.272, "b": 6.807, "c": 7.931, "β": 126.25}, "minus_measured": {"volume": -0.35, "a": -0.077, "b": -0.055, "c": -0.086, "β": -0.01}, "volume_above_measured_percent": -3.1, "magnetic_order": "ferromagnetic", "vCPU_hours": 3.4, "longest_run": "Our DFT code, LDA single point (48 atoms, 160 k-points, spin-polarised): 2.0 min on 16 vCPUs (Intel Xeon)"}], "GGAs": [{"method": "AM05", "program": "VASP 6.6.1", "values": {"volume": 11.97, "a": 6.358, "b": 6.925, "c": 8.053, "β": 125.88}, "minus_measured": {"volume": 0.24, "a": 0.009, "b": 0.063, "c": 0.036, "β": -0.38}, "volume_above_measured_percent": 2.0, "magnetic_order": "ferromagnetic"}, {"method": "BLYP", "program": "our DFT code", "values": {"volume": 12.82, "a": 6.526, "b": 7.074, "c": 8.23, "β": 125.92}, "minus_measured": {"volume": 1.09, "a": 0.177, "b": 0.212, "c": 0.213, "β": -0.34}, "volume_above_measured_percent": 9.2, "magnetic_order": "ferromagnetic", "vCPU_hours": 2.6, "longest_run": "Our DFT code, BLYP single point (24 atoms, 300 k-points, spin-polarised): 65 s on 16 vCPUs (Intel Xeon)"}, {"method": "PBE", "program": "our DFT code", "values": {"volume": 12.4, "a": 6.436, "b": 7.008, "c": 8.145, "β": 125.87}, "minus_measured": {"volume": 0.67, "a": 0.087, "b": 0.146, "c": 0.128, "β": -0.39}, "volume_above_measured_percent": 5.7, "magnetic_order": "ferromagnetic", "vCPU_hours": 4.2, "longest_run": "Our DFT code, PBE relaxation (48 atoms, 72 k-points, spin-polarised, 5 steps): 2.3 min on 16 vCPUs (Intel Xeon)"}, {"method": "PBEsol", "program": "our DFT code", "notes": ["PBEsol puts Eu's filled 4f levels too high, which narrows the gap of a compound of divalent Eu or closes it, and its volume can be 10% too small."], "values": {"volume": 11.82, "a": 6.34, "b": 6.896, "c": 8.024, "β": 126.05}, "minus_measured": {"volume": 0.09, "a": -0.009, "b": 0.034, "c": 0.007, "β": -0.21}, "volume_above_measured_percent": 0.7, "magnetic_order": "ferromagnetic", "vCPU_hours": 3.6, "longest_run": "Our DFT code, PBEsol single point with band energies (24 atoms, 320 k-points, bands at 246 k-points, spin-polarised): 1.7 min on 16 vCPUs (Intel Xeon)"}, {"method": "revPBE", "program": "our DFT code", "values": {"volume": 12.83, "a": 6.487, "b": 7.086, "c": 8.232, "β": 125.53}, "minus_measured": {"volume": 1.1, "a": 0.138, "b": 0.224, "c": 0.215, "β": -0.73}, "volume_above_measured_percent": 9.3, "magnetic_order": "ferromagnetic", "vCPU_hours": 3.7, "longest_run": "Our DFT code, revPBE single point (48 atoms, 144 k-points, spin-polarised): 2.8 min on 16 vCPUs (Intel Xeon)"}, {"method": "RPBE", "program": "our DFT code", "values": {"volume": 12.99, "a": 6.504, "b": 7.113, "c": 8.268, "β": 125.39}, "minus_measured": {"volume": 1.26, "a": 0.155, "b": 0.251, "c": 0.251, "β": -0.87}, "volume_above_measured_percent": 10.7, "magnetic_order": "ferromagnetic", "vCPU_hours": 3.3, "longest_run": "Our DFT code, RPBE single point (48 atoms, 144 k-points, spin-polarised): 89 s on 16 vCPUs (AMD EPYC)"}], "GGAs with dispersion forces": [{"method": "BEEF-vdW", "program": "VASP 6.6.1", "values": {"volume": 12.73, "a": 6.505, "b": 7.063, "c": 8.227, "β": 126.1}, "minus_measured": {"volume": 1.0, "a": 0.156, "b": 0.201, "c": 0.21, "β": -0.16}, "volume_above_measured_percent": 8.4, "magnetic_order": "ferromagnetic"}, {"method": "optB86b-vdW", "program": "VASP 6.6.1", "values": {"volume": 12.02, "a": 6.393, "b": 6.932, "c": 8.085, "β": 126.36}, "minus_measured": {"volume": 0.29, "a": 0.044, "b": 0.07, "c": 0.068, "β": 0.1}, "volume_above_measured_percent": 2.4, "magnetic_order": "ferromagnetic"}, {"method": "optB88-vdW", "program": "VASP 6.6.1", "values": {"volume": 12.13, "a": 6.419, "b": 6.95, "c": 8.109, "β": 126.41}, "minus_measured": {"volume": 0.4, "a": 0.07, "b": 0.088, "c": 0.092, "β": 0.15}, "volume_above_measured_percent": 3.4, "magnetic_order": "ferromagnetic"}, {"method": "PBE+D3", "program": "our DFT code", "values": {"volume": 12.06, "a": 6.394, "b": 6.941, "c": 8.086, "β": 126.23}, "minus_measured": {"volume": 0.33, "a": 0.045, "b": 0.079, "c": 0.069, "β": -0.03}, "volume_above_measured_percent": 2.8, "magnetic_order": "ferromagnetic", "vCPU_hours": 3.5, "longest_run": "Our DFT code, PBE+D3 relaxation (48 atoms, 72 k-points, spin-polarised, 5 steps): 95 s on 16 vCPUs (AMD EPYC)"}, {"method": "rev-vdW-DF2", "program": "VASP 6.6.1", "values": {"volume": 12.06, "a": 6.4, "b": 6.937, "c": 8.09, "β": 126.33}, "minus_measured": {"volume": 0.33, "a": 0.051, "b": 0.075, "c": 0.073, "β": 0.07}, "volume_above_measured_percent": 2.7, "magnetic_order": "ferromagnetic"}, {"method": "revPBE+D3", "program": "our DFT code", "values": {"volume": 12.11, "a": 6.409, "b": 6.947, "c": 8.106, "β": 126.37}, "minus_measured": {"volume": 0.38, "a": 0.06, "b": 0.085, "c": 0.089, "β": 0.11}, "volume_above_measured_percent": 3.2, "magnetic_order": "ferromagnetic", "vCPU_hours": 3.4, "longest_run": "Our DFT code, revPBE+D3 single point with band energies (24 atoms, 320 k-points, bands at 240 k-points, spin-polarised): 89 s on 16 vCPUs (Intel Xeon)"}, {"method": "rVV10", "program": "VASP 6.6.1", "values": {"volume": 12.26, "a": 6.451, "b": 6.971, "c": 8.144, "β": 126.56}, "minus_measured": {"volume": 0.53, "a": 0.102, "b": 0.109, "c": 0.127, "β": 0.3}, "volume_above_measured_percent": 4.4, "magnetic_order": "ferromagnetic"}, {"method": "vdW-DF-cx", "program": "VASP 6.6.1", "values": {"volume": 11.9, "a": 6.369, "b": 6.911, "c": 8.057, "β": 126.33}, "minus_measured": {"volume": 0.17, "a": 0.02, "b": 0.049, "c": 0.04, "β": 0.07}, "volume_above_measured_percent": 1.4, "magnetic_order": "ferromagnetic"}, {"method": "vdW-DF2", "program": "VASP 6.6.1", "values": {"volume": 12.9, "a": 6.57, "b": 7.078, "c": 8.275, "β": 126.44}, "minus_measured": {"volume": 1.17, "a": 0.221, "b": 0.216, "c": 0.258, "β": 0.18}, "volume_above_measured_percent": 9.9, "magnetic_order": "ferromagnetic"}, {"method": "vdW-DF3-opt2", "program": "VASP 6.6.1", "values": {"volume": 11.98, "a": 6.388, "b": 6.923, "c": 8.076, "β": 126.36}, "minus_measured": {"volume": 0.25, "a": 0.039, "b": 0.061, "c": 0.059, "β": 0.1}, "volume_above_measured_percent": 2.1, "magnetic_order": "ferromagnetic"}], "meta-GGAs": [{"method": "LAK", "program": "VASP 6.6.1", "values": {"volume": 12.14, "a": 6.409, "b": 6.954, "c": 8.121, "β": 126.4}, "minus_measured": {"volume": 0.41, "a": 0.06, "b": 0.092, "c": 0.104, "β": 0.14}, "volume_above_measured_percent": 3.4, "magnetic_order": "ferromagnetic, undecided"}, {"method": "r²SCAN", "program": "our DFT code", "values": {"volume": 11.89, "a": 6.365, "b": 6.909, "c": 8.056, "β": 126.37}, "minus_measured": {"volume": 0.16, "a": 0.016, "b": 0.047, "c": 0.039, "β": 0.11}, "volume_above_measured_percent": 1.3, "magnetic_order": "ferromagnetic", "vCPU_hours": 2.0, "longest_run": "Our DFT code, r²SCAN relaxation (24 atoms, 72 k-points, spin-polarised, 6 steps): 55 s on 16 vCPUs (Intel Xeon)"}, {"method": "r²SCAN", "program": "VASP 6.6.1", "values": {"volume": 11.89, "a": 6.367, "b": 6.914, "c": 8.053, "β": 126.39}, "minus_measured": {"volume": 0.16, "a": 0.018, "b": 0.052, "c": 0.036, "β": 0.13}, "volume_above_measured_percent": 1.3, "magnetic_order": "ferromagnetic, undecided"}, {"method": "r²SCAN+D3", "program": "our DFT code", "values": {"volume": 11.75, "a": 6.345, "b": 6.883, "c": 8.032, "β": 126.5}, "minus_measured": {"volume": 0.02, "a": -0.004, "b": 0.021, "c": 0.015, "β": 0.24}, "volume_above_measured_percent": 0.1, "magnetic_order": "ferromagnetic", "vCPU_hours": 2.0, "longest_run": "Our DFT code, r²SCAN+D3 single point (24 atoms, 144 k-points, spin-polarised): 56 s on 16 vCPUs (AMD EPYC)"}, {"method": "r²SCAN+D4", "program": "our DFT code", "values": {"volume": 11.77, "a": 6.348, "b": 6.886, "c": 8.035, "β": 126.47}, "minus_measured": {"volume": 0.04, "a": -0.001, "b": 0.024, "c": 0.018, "β": 0.21}, "volume_above_measured_percent": 0.3, "magnetic_order": "ferromagnetic", "vCPU_hours": 2.4, "longest_run": "Our DFT code, r²SCAN+D4 single point with band energies (24 atoms, 144 k-points, bands at 163 k-points, spin-polarised): 94 s on 16 vCPUs (Intel Xeon)"}, {"method": "r²SCAN+rVV10", "program": "our DFT code", "values": {"volume": 11.72, "a": 6.342, "b": 6.877, "c": 8.031, "β": 126.56}, "minus_measured": {"volume": -0.01, "a": -0.007, "b": 0.015, "c": 0.014, "β": 0.3}, "volume_above_measured_percent": -0.1, "magnetic_order": "ferromagnetic", "vCPU_hours": 2.5, "longest_run": "Our DFT code, r²SCAN+rVV10 single point (24 atoms, 144 k-points, spin-polarised): 76 s on 16 vCPUs (Intel Xeon)"}], "hybrid functionals": [{"method": "B3LYP", "program": "our DFT code", "values": {"volume": 12.18, "a": 6.424, "b": 6.95, "c": 8.099, "β": 126.04}, "minus_measured": {"volume": 0.45, "a": 0.075, "b": 0.088, "c": 0.082, "β": -0.22}, "volume_above_measured_percent": 3.8, "magnetic_order": "ferromagnetic, undecided", "vCPU_hours": 99, "longest_run": "Our DFT code, B3LYP relaxation (48 atoms, 12 k-points, spin-polarised, 8 steps): 2.0 h on 32 vCPUs (Intel Xeon)"}, {"method": "HSE06", "program": "our DFT code", "values": {"volume": 11.86, "a": 6.352, "b": 6.897, "c": 8.031, "β": 126.01}, "minus_measured": {"volume": 0.13, "a": 0.003, "b": 0.035, "c": 0.014, "β": -0.25}, "volume_above_measured_percent": 1.1, "magnetic_order": "ferromagnetic, undecided", "vCPU_hours": 15, "longest_run": "Our DFT code, HSE06 single point (48 atoms, 12 k-points, spin-polarised): 13 min on 32 vCPUs (AMD EPYC)"}, {"method": "HSE06+D3", "program": "our DFT code", "values": {"volume": 11.54, "a": 6.307, "b": 6.837, "c": 7.974, "β": 126.33}, "minus_measured": {"volume": -0.19, "a": -0.042, "b": -0.025, "c": -0.043, "β": 0.07}, "volume_above_measured_percent": -1.6, "magnetic_order": "ferromagnetic, undecided", "vCPU_hours": 17, "longest_run": "Our DFT code, HSE06+D3 single point (48 atoms, 12 k-points, spin-polarised): 14 min on 32 vCPUs (AMD EPYC)"}, {"method": "HSEsol", "program": "our DFT code", "values": {"volume": 11.51, "a": 6.296, "b": 6.831, "c": 7.96, "β": 126.18}, "minus_measured": {"volume": -0.22, "a": -0.053, "b": -0.031, "c": -0.057, "β": -0.08}, "volume_above_measured_percent": -1.9, "magnetic_order": "ferromagnetic, undecided", "vCPU_hours": 78, "longest_run": "Our DFT code, HSEsol relaxation (48 atoms, 12 k-points, spin-polarised, 7 steps): 70 min on 32 vCPUs (AMD EPYC)"}, {"method": "PBE0", "program": "our DFT code", "values": {"volume": 11.85, "a": 6.351, "b": 6.895, "c": 8.029, "β": 126.04}, "minus_measured": {"volume": 0.12, "a": 0.002, "b": 0.033, "c": 0.012, "β": -0.22}, "volume_above_measured_percent": 0.9, "magnetic_order": "ferromagnetic, undecided", "vCPU_hours": 24, "longest_run": "Our DFT code, PBE0 single point (48 atoms, 12 k-points, spin-polarised): 26 min on 32 vCPUs (AMD EPYC)"}, {"method": "r²SCAN0", "program": "our DFT code", "values": {"volume": 11.66, "a": 6.325, "b": 6.857, "c": 7.998, "β": 126.25}, "minus_measured": {"volume": -0.07, "a": -0.024, "b": -0.005, "c": -0.019, "β": -0.01}, "volume_above_measured_percent": -0.7, "magnetic_order": "ferromagnetic, undecided", "vCPU_hours": 17, "longest_run": "Our DFT code, r²SCAN0 single point (48 atoms, 12 k-points, spin-polarised): 12 min on 32 vCPUs (AMD EPYC)"}, {"method": "r²SCANh", "program": "our DFT code", "values": {"volume": 11.75, "a": 6.341, "b": 6.879, "c": 8.022, "β": 126.29}, "minus_measured": {"volume": 0.02, "a": -0.008, "b": 0.017, "c": 0.005, "β": 0.03}, "volume_above_measured_percent": 0.1, "magnetic_order": "ferromagnetic, undecided", "vCPU_hours": 15, "longest_run": "Our DFT code, r²SCANh single point (48 atoms, 12 k-points, spin-polarised): 11 min on 32 vCPUs (AMD EPYC)"}]}, "without_a_value": [{"methods": ["SCAN in VASP"], "why": "Our set-up doesn't run it."}, {"methods": ["revTPSS in VASP"], "why": "Our set-up doesn't run it."}, {"methods": ["MS2 in VASP"], "why": "Our set-up doesn't run it."}, {"methods": ["OFR2 in VASP"], "why": "Our set-up doesn't run it."}]}